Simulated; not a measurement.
{"formula": "GaAs", "space_group": "F-43m", "property": "sound and Debye temperature", "units": {"Debye temperature": "K"}, "notes": ["The starting structure is a measured one from the Crystallography Open Database, with 2 atoms in the primitive cell.", "A method without structure_from relaxed the crystal itself. Its time sums all of its runs on this crystal, with any search of magnetic orders. A method with structure_from starts from that ground state, whose runs its time leaves out, and so does one with relaxed_again_from, which then relaxes the crystal by its own method. Runs on elements and free atoms, which many crystals share, are mostly left out too. Machines differ, so like runs' times can differ severalfold. K-points are counted before symmetry."], "measured": [{"quantity": "Debye temperature", "value": 347, "conditions": "from the low-temperature heat capacity", "source": "Cetas et al., Physical Review, 1968"}], "calculated": {"the local density approximation": [{"method": "LDA, from the elastic constants", "program": "our DFT code", "structure_from": "LDA", "calculation": "Christoffel's equation for sound", "values": {"Debye temperature": 339}, "minus_measured": {"Debye temperature": -8}, "vCPU_hours": 0.12, "longest_run": "Our DFT code, LDA relaxation in a fixed cell for the elastic constants (2 atoms, 21×21×21 k-mesh, 3 steps): 16 s on 16 vCPUs (Intel Xeon)"}], "GGAs": [{"method": "AM05, from the elastic constants", "program": "VASP 6.6.1", "structure_from": "AM05", "calculation": "Christoffel's equation for sound", "values": {"Debye temperature": 333}, "minus_measured": {"Debye temperature": -14}}, {"method": "BLYP, from the elastic constants", "program": "our DFT code", "structure_from": "BLYP", "calculation": "Christoffel's equation for sound", "values": {"Debye temperature": 313}, "minus_measured": {"Debye temperature": -34}, "vCPU_hours": 0.26, "longest_run": "Our DFT code, BLYP relaxation in a fixed cell for the elastic constants (2 atoms, 20×20×20 k-mesh, 3 steps): 42 s on 16 vCPUs (Intel Xeon)"}, {"method": "PBE, from the elastic constants", "program": "our DFT code", "structure_from": "PBE", "calculation": "Christoffel's equation for sound", "values": {"Debye temperature": 323}, "minus_measured": {"Debye temperature": -24}, "vCPU_hours": 0.13, "longest_run": "Our DFT code, PBE relaxation in a fixed cell for the elastic constants (2 atoms, 20×20×20 k-mesh, 3 steps): 16 s on 16 vCPUs (Intel Xeon)"}, {"method": "PBEsol, from the elastic constants", "program": "our DFT code", "structure_from": "PBEsol", "calculation": "Christoffel's equation for sound", "values": {"Debye temperature": 331}, "minus_measured": {"Debye temperature": -16}, "vCPU_hours": 0.21, "longest_run": "Our DFT code, PBEsol relaxation in a fixed cell for the elastic constants (2 atoms, 20×20×20 k-mesh, 3 steps): 34 s on 16 vCPUs (Intel Xeon)"}, {"method": "revPBE, from the elastic constants", "program": "our DFT code", "structure_from": "revPBE", "calculation": "Christoffel's equation for sound", "values": {"Debye temperature": 319}, "minus_measured": {"Debye temperature": -28}, "vCPU_hours": 0.15, "longest_run": "Our DFT code, revPBE relaxation in a fixed cell for the elastic constants (2 atoms, 20×20×20 k-mesh, 3 steps): 19 s on 16 vCPUs (Intel Xeon)"}, {"method": "RPBE, from the elastic constants", "program": "our DFT code", "structure_from": "RPBE", "calculation": "Christoffel's equation for sound", "values": {"Debye temperature": 318}, "minus_measured": {"Debye temperature": -29}, "vCPU_hours": 0.26, "longest_run": "Our DFT code, RPBE relaxation in a fixed cell for the elastic constants (2 atoms, 20×20×20 k-mesh, 3 steps): 42 s on 16 vCPUs (Intel Xeon)"}], "GGAs with dispersion forces": [{"method": "BEEF-vdW, from the elastic constants", "program": "VASP 6.6.1", "structure_from": "BEEF-vdW", "calculation": "Christoffel's equation for sound", "values": {"Debye temperature": 318}, "minus_measured": {"Debye temperature": -29}}, {"method": "optB86b-vdW, from the elastic constants", "program": "VASP 6.6.1", "structure_from": "optB86b-vdW", "calculation": "Christoffel's equation for sound", "values": {"Debye temperature": 325}, "minus_measured": {"Debye temperature": -22}}, {"method": "optB88-vdW, from the elastic constants", "program": "VASP 6.6.1", "structure_from": "optB88-vdW", "calculation": "Christoffel's equation for sound", "values": {"Debye temperature": 321}, "minus_measured": {"Debye temperature": -26}}, {"method": "PBE+D3, from the elastic constants", "program": "our DFT code", "structure_from": "PBE+D3", "calculation": "Christoffel's equation for sound", "values": {"Debye temperature": 328}, "minus_measured": {"Debye temperature": -19}, "vCPU_hours": 0.17, "longest_run": "Our DFT code, PBE+D3 relaxation in a fixed cell for the elastic constants (2 atoms, 20×20×20 k-mesh, 3 steps): 24 s on 16 vCPUs (Intel Xeon)"}, {"method": "rev-vdW-DF2, from the elastic constants", "program": "VASP 6.6.1", "structure_from": "rev-vdW-DF2", "calculation": "Christoffel's equation for sound", "values": {"Debye temperature": 324}, "minus_measured": {"Debye temperature": -23}}, {"method": "revPBE+D3, from the elastic constants", "program": "our DFT code", "structure_from": "revPBE+D3", "calculation": "Christoffel's equation for sound", "values": {"Debye temperature": 330}, "minus_measured": {"Debye temperature": -17}, "vCPU_hours": 0.046, "longest_run": "Our DFT code, revPBE+D3 relaxation in a fixed cell for the elastic constants (2 atoms, 11×11×11 k-mesh, 3 steps): 29 s on 4 vCPUs (Intel Xeon)"}, {"method": "rVV10, from the elastic constants", "program": "VASP 6.6.1", "structure_from": "rVV10", "calculation": "Christoffel's equation for sound", "values": {"Debye temperature": 313}, "minus_measured": {"Debye temperature": -34}}, {"method": "vdW-DF-cx, from the elastic constants", "program": "VASP 6.6.1", "structure_from": "vdW-DF-cx", "calculation": "Christoffel's equation for sound", "values": {"Debye temperature": 328}, "minus_measured": {"Debye temperature": -19}}, {"method": "vdW-DF2, from the elastic constants", "program": "VASP 6.6.1", "structure_from": "vdW-DF2", "calculation": "Christoffel's equation for sound", "values": {"Debye temperature": 295}, "minus_measured": {"Debye temperature": -52}}, {"method": "vdW-DF3-opt2, from the elastic constants", "program": "VASP 6.6.1", "structure_from": "vdW-DF3-opt2", "calculation": "Christoffel's equation for sound", "values": {"Debye temperature": 324}, "minus_measured": {"Debye temperature": -23}}], "meta-GGAs": [{"method": "LAK, from the elastic constants", "program": "VASP 6.6.1", "structure_from": "LAK", "calculation": "Christoffel's equation for sound", "values": {"Debye temperature": 359}, "minus_measured": {"Debye temperature": 12}}, {"method": "MS2, from the elastic constants", "program": "VASP 6.6.1", "structure_from": "MS2", "calculation": "Christoffel's equation for sound", "values": {"Debye temperature": 345}, "minus_measured": {"Debye temperature": -2}}, {"method": "OFR2, from the elastic constants", "program": "VASP 6.6.1", "structure_from": "OFR2", "calculation": "Christoffel's equation for sound", "values": {"Debye temperature": 338}, "minus_measured": {"Debye temperature": -9}}, {"method": "revTPSS, from the elastic constants", "program": "VASP 6.6.1", "structure_from": "revTPSS", "calculation": "Christoffel's equation for sound", "values": {"Debye temperature": 328}, "minus_measured": {"Debye temperature": -19}}, {"method": "r²SCAN+D3, from the elastic constants", "program": "our DFT code", "structure_from": "r²SCAN+D3", "calculation": "Christoffel's equation for sound", "values": {"Debye temperature": 350}, "minus_measured": {"Debye temperature": 3}, "vCPU_hours": 0.038, "longest_run": "Our DFT code, r²SCAN+D3 relaxation in a fixed cell for the elastic constants (2 atoms, 432 k-points, 3 steps): 24 s on 4 vCPUs (Intel Xeon)"}, {"method": "r²SCAN+D4, from the elastic constants", "program": "our DFT code", "structure_from": "r²SCAN+D4", "calculation": "Christoffel's equation for sound", "values": {"Debye temperature": 349}, "minus_measured": {"Debye temperature": 2}, "vCPU_hours": 0.042, "longest_run": "Our DFT code, r²SCAN+D4 relaxation in a fixed cell for the elastic constants (2 atoms, 432 k-points, 3 steps): 26 s on 4 vCPUs (Intel Xeon)"}, {"method": "r²SCAN+rVV10, from the elastic constants", "program": "our DFT code", "structure_from": "r²SCAN+rVV10", "calculation": "Christoffel's equation for sound", "values": {"Debye temperature": 348}, "minus_measured": {"Debye temperature": 1}, "vCPU_hours": 0.11, "longest_run": "Our DFT code, r²SCAN+rVV10 relaxation in a fixed cell for the elastic constants (2 atoms, 432 k-points, 3 steps): 58 s on 4 vCPUs (Intel Xeon)"}, {"method": "r²SCAN, from the elastic constants", "program": "our DFT code", "structure_from": "r²SCAN", "calculation": "Christoffel's equation for sound", "values": {"Debye temperature": 347}, "minus_measured": {"Debye temperature": 0}, "vCPU_hours": 0.071, "longest_run": "Our DFT code, r²SCAN relaxation in a fixed cell for the elastic constants (2 atoms, 10×10×10 k-mesh, 3 steps): 48 s on 4 vCPUs (Intel Xeon)"}, {"method": "r²SCAN, from the elastic constants", "program": "VASP 6.6.1", "structure_from": "r²SCAN", "calculation": "Christoffel's equation for sound", "values": {"Debye temperature": 348}, "minus_measured": {"Debye temperature": 1}}, {"method": "SCAN, from the elastic constants", "program": "VASP 6.6.1", "structure_from": "SCAN", "calculation": "Christoffel's equation for sound", "values": {"Debye temperature": 345}, "minus_measured": {"Debye temperature": -2}}], "hybrid functionals": [{"method": "B3LYP, from the polycrystal's moduli", "program": "our DFT code", "structure_from": "B3LYP", "calculation": "small strains in a hybrid", "notes": ["Our DFT code strained the relaxed crystal in B3LYP. Its stresses are corrected for a coarse k-mesh by runs of r²SCAN."], "values": {"Debye temperature": 344}, "minus_measured": {"Debye temperature": -3}, "vCPU_hours": 0.21, "longest_run": "Our DFT code, r²SCAN relaxation in a fixed cell for the elastic constants (2 atoms, 10×10×10 k-mesh, 3 steps): 28 s on 4 vCPUs (AMD EPYC)"}, {"method": "HSE06+D3, from the polycrystal's moduli", "program": "our DFT code", "structure_from": "HSE06+D3", "calculation": "small strains in HSE06", "notes": ["Our DFT code strained the relaxed crystal in HSE06+D3. Its stresses are corrected for a coarse k-mesh by runs of r²SCAN+rVV10."], "values": {"Debye temperature": 356}, "minus_measured": {"Debye temperature": 9}, "vCPU_hours": 0.29, "longest_run": "Our DFT code, HSE06+D3 relaxation in a fixed cell for the elastic constants (2 atoms, 5×5×5 k-mesh, 1 step): 25 s on 16 vCPUs (Intel Xeon)"}, {"method": "HSE06, from the polycrystal's moduli", "program": "our DFT code", "structure_from": "HSE06", "calculation": "small strains in HSE06", "notes": ["Our DFT code strained the relaxed crystal in HSE06. Its stresses are corrected for a coarse k-mesh by runs of r²SCAN."], "values": {"Debye temperature": 350}, "minus_measured": {"Debye temperature": 3}, "vCPU_hours": 0.43, "longest_run": "Our DFT code, HSE06 relaxation in a fixed cell for the elastic constants (2 atoms, 6×6×6 k-mesh, 2 steps): 59 s on 16 vCPUs (Intel Xeon)"}, {"method": "HSEsol, from the polycrystal's moduli", "program": "our DFT code", "structure_from": "HSEsol", "calculation": "small strains in a hybrid", "notes": ["Our DFT code strained the relaxed crystal in HSEsol. Its stresses are corrected for a coarse k-mesh by runs of r²SCAN."], "values": {"Debye temperature": 356}, "minus_measured": {"Debye temperature": 9}, "vCPU_hours": 0.14, "longest_run": "Our DFT code, r²SCAN relaxation in a fixed cell for the elastic constants (2 atoms, 432 k-points, 3 steps): 15 s on 4 vCPUs (AMD EPYC)"}, {"method": "PBE0, from the polycrystal's moduli", "program": "our DFT code", "structure_from": "PBE0", "calculation": "small strains in a hybrid", "notes": ["Our DFT code strained the relaxed crystal in PBE0. Its stresses are corrected for a coarse k-mesh by runs of r²SCAN."], "values": {"Debye temperature": 352}, "minus_measured": {"Debye temperature": 5}, "vCPU_hours": 0.29, "longest_run": "Our DFT code, PBE0 relaxation in a fixed cell for the elastic constants (2 atoms, 6×6×6 k-mesh, 2 steps): 31 s on 16 vCPUs (AMD EPYC)"}, {"method": "r²SCAN0, from the polycrystal's moduli", "program": "our DFT code", "structure_from": "r²SCAN0", "calculation": "small strains in a hybrid", "notes": ["Our DFT code strained the relaxed crystal in r²SCAN0. Its stresses are corrected for a coarse k-mesh by runs of r²SCAN."], "values": {"Debye temperature": 365}, "minus_measured": {"Debye temperature": 18}, "vCPU_hours": 0.22, "longest_run": "Our DFT code, r²SCAN0 relaxation in a fixed cell for the elastic constants (2 atoms, 5×5×5 k-mesh, 2 steps): 23 s on 16 vCPUs (AMD EPYC)"}, {"method": "r²SCANh, from the polycrystal's moduli", "program": "our DFT code", "structure_from": "r²SCANh", "calculation": "small strains in a hybrid", "notes": ["Our DFT code strained the relaxed crystal in r²SCANh. Its stresses are corrected for a coarse k-mesh by runs of r²SCAN."], "values": {"Debye temperature": 357}, "minus_measured": {"Debye temperature": 10}, "vCPU_hours": 0.21, "longest_run": "Our DFT code, r²SCANh relaxation in a fixed cell for the elastic constants (2 atoms, 5×5×5 k-mesh, 2 steps): 26 s on 16 vCPUs (AMD EPYC)"}]}}